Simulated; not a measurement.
{"formula": "Cs2CdSn3Se8", "space_group": "P2_12_12_1", "property": "cell", "units": {"volume": "Å³ per atom", "a": "Å", "b": "Å", "c": "Å"}, "notes": ["The measured volume is a single paper's, mostly at room temperature, and other papers' can differ from it by 1 or 2%.", "A calculated cell leaves out zero-point and thermal expansion, unless its method names them.", "The starting structure is a measured one from the Crystallography Open Database, with 56 atoms in the primitive cell.", "A method without structure_from relaxed the crystal itself. Its time sums all of its runs on this crystal, with any search of magnetic orders. A method with structure_from starts from that ground state, whose runs its time leaves out, and so does one with relaxed_again_from, which then relaxes the crystal by its own method. Runs on elements and free atoms, which many crystals share, are mostly left out too. Machines differ, so like runs' times can differ severalfold. K-points are counted before symmetry."], "caution": "Some of these results are doubtful; see the notes after them.", "measured": [{"quantity": "volume", "value": 33.45, "conditions": "at an unlisted temperature", "source": "Morris et al., Chemistry of Materials, 2013; COD 4001813"}, {"quantity": "a", "value": 7.934, "conditions": "at an unlisted temperature", "source": "Morris et al., Chemistry of Materials, 2013; COD 4001813"}, {"quantity": "b", "value": 12.734, "conditions": "at an unlisted temperature", "source": "Morris et al., Chemistry of Materials, 2013; COD 4001813"}, {"quantity": "c", "value": 18.539, "conditions": "at an unlisted temperature", "source": "Morris et al., Chemistry of Materials, 2013; COD 4001813"}], "calculated": {"the local density approximation": [{"method": "LDA", "program": "our DFT code", "values": {"volume": 30.72, "a": 7.782, "b": 12.194, "c": 18.128}, "minus_measured": {"volume": -2.73, "a": -0.152, "b": -0.54, "c": -0.411}, "volume_above_measured_percent": -8.1, "vCPU_hours": 5.7, "longest_run": "Our DFT code, LDA single point with band energies (56 atoms, 16 k-points, bands at 80 k-points): 12 min on 16 vCPUs (Intel Xeon)"}], "GGAs": [{"method": "AM05", "program": "VASP 6.6.1", "values": {"volume": 36.72, "a": 8.053, "b": 13.671, "c": 18.677}, "minus_measured": {"volume": 3.27, "a": 0.119, "b": 0.937, "c": 0.138}, "volume_above_measured_percent": 9.8}, {"method": "BLYP", "program": "our DFT code", "caution": "Some of these results are doubtful; see the notes after them.", "values": {"volume": 43.97}, "minus_measured": {"volume": 10.52}, "volume_above_measured_percent": 31.5, "vCPU_hours": 6.5, "longest_run": "Our DFT code, BLYP single point with band energies (56 atoms, 4 k-points, bands at 68 k-points): 12 min on 16 vCPUs (Intel Xeon)"}, {"method": "PBE", "program": "VASP 6.6.1", "values": {"volume": 37.81, "a": 8.148, "b": 13.722, "c": 18.938}, "minus_measured": {"volume": 4.36, "a": 0.214, "b": 0.988, "c": 0.399}, "volume_above_measured_percent": 13.0}, {"method": "PBE", "program": "our DFT code", "values": {"volume": 37.87, "a": 8.16, "b": 13.743, "c": 18.909}, "minus_measured": {"volume": 4.42, "a": 0.226, "b": 1.009, "c": 0.37}, "volume_above_measured_percent": 13.2, "vCPU_hours": 5.7, "longest_run": "Our DFT code, PBE single point with band energies (56 atoms, 6 k-points, bands at 69 k-points): 6.8 min on 16 vCPUs (AMD EPYC)"}, {"method": "PBEsol", "program": "our DFT code", "values": {"volume": 33.03, "a": 7.938, "b": 12.633, "c": 18.443}, "minus_measured": {"volume": -0.42, "a": 0.004, "b": -0.101, "c": -0.096}, "volume_above_measured_percent": -1.3, "vCPU_hours": 2.3, "longest_run": "Our DFT code, PBEsol relaxation (56 atoms, 6 k-points, 8 steps): 2.6 min on 16 vCPUs (Intel Xeon)"}, {"method": "PBEsol", "program": "VASP 6.6.1", "values": {"volume": 33.06, "a": 7.926, "b": 12.592, "c": 18.552}, "minus_measured": {"volume": -0.39, "a": -0.008, "b": -0.142, "c": 0.013}, "volume_above_measured_percent": -1.2}, {"method": "revPBE", "program": "our DFT code", "caution": "Some of these results are doubtful; see the notes after them.", "values": {"volume": 43.3}, "minus_measured": {"volume": 9.85}, "volume_above_measured_percent": 29.5, "vCPU_hours": 6.6, "longest_run": "Our DFT code, revPBE single point with band energies (56 atoms, 4 k-points, bands at 69 k-points): 13 min on 16 vCPUs (Intel Xeon)"}, {"method": "RPBE", "program": "our DFT code", "caution": "Some of these results are doubtful; see the notes after them.", "values": {"volume": 43.89}, "minus_measured": {"volume": 10.44}, "volume_above_measured_percent": 31.2, "vCPU_hours": 4.9, "longest_run": "Our DFT code, RPBE single point with band energies (56 atoms, 4 k-points, bands at 68 k-points): 6.4 min on 16 vCPUs (AMD EPYC)"}], "GGAs with dispersion forces": [{"method": "BEEF-vdW", "program": "VASP 6.6.1", "values": {"volume": 38.16, "a": 8.201, "b": 13.654, "c": 19.083}, "minus_measured": {"volume": 4.71, "a": 0.267, "b": 0.92, "c": 0.544}, "volume_above_measured_percent": 14.1}, {"method": "optB86b-vdW", "program": "VASP 6.6.1", "values": {"volume": 33.26, "a": 7.963, "b": 12.61, "c": 18.549}, "minus_measured": {"volume": -0.19, "a": 0.029, "b": -0.124, "c": 0.01}, "volume_above_measured_percent": -0.6}, {"method": "optB88-vdW", "program": "VASP 6.6.1", "values": {"volume": 33.95, "a": 8.011, "b": 12.705, "c": 18.681}, "minus_measured": {"volume": 0.5, "a": 0.077, "b": -0.029, "c": 0.142}, "volume_above_measured_percent": 1.5}, {"method": "PBE+D3", "program": "our DFT code", "values": {"volume": 33.17, "a": 7.956, "b": 12.6, "c": 18.529}, "minus_measured": {"volume": -0.28, "a": 0.022, "b": -0.134, "c": -0.01}, "volume_above_measured_percent": -0.8, "vCPU_hours": 1.9, "longest_run": "Our DFT code, PBE+D3 single point with band energies (56 atoms, 6 k-points, bands at 14 k-points): 99 s on 16 vCPUs (Intel Xeon)"}, {"method": "rev-vdW-DF2", "program": "VASP 6.6.1", "values": {"volume": 33.47, "a": 7.98, "b": 12.633, "c": 18.593}, "minus_measured": {"volume": 0.02, "a": 0.046, "b": -0.101, "c": 0.054}, "volume_above_measured_percent": 0.1}, {"method": "revPBE+D3", "program": "our DFT code", "values": {"volume": 32.75, "a": 7.932, "b": 12.509, "c": 18.484}, "minus_measured": {"volume": -0.7, "a": -0.002, "b": -0.225, "c": -0.055}, "volume_above_measured_percent": -2.1, "vCPU_hours": 2.1, "longest_run": "Our DFT code, revPBE+D3 single point with band energies (56 atoms, 6 k-points, bands at 27 k-points): 2.3 min on 16 vCPUs (AMD EPYC)"}, {"method": "rVV10", "program": "VASP 6.6.1", "values": {"volume": 34.12, "a": 8.04, "b": 12.669, "c": 18.761}, "minus_measured": {"volume": 0.67, "a": 0.106, "b": -0.065, "c": 0.222}, "volume_above_measured_percent": 2.0}, {"method": "vdW-DF-cx", "program": "VASP 6.6.1", "values": {"volume": 32.68, "a": 7.911, "b": 12.533, "c": 18.457}, "minus_measured": {"volume": -0.77, "a": -0.023, "b": -0.201, "c": -0.082}, "volume_above_measured_percent": -2.3}, {"method": "vdW-DF2", "program": "VASP 6.6.1", "values": {"volume": 37.9, "a": 8.259, "b": 13.269, "c": 19.366}, "minus_measured": {"volume": 4.45, "a": 0.325, "b": 0.535, "c": 0.827}, "volume_above_measured_percent": 13.3}, {"method": "vdW-DF3-opt2", "program": "VASP 6.6.1", "values": {"volume": 32.97, "a": 7.95, "b": 12.535, "c": 18.524}, "minus_measured": {"volume": -0.48, "a": 0.016, "b": -0.199, "c": -0.015}, "volume_above_measured_percent": -1.4}], "meta-GGAs": [{"method": "LAK", "program": "VASP 6.6.1", "values": {"volume": 36.47, "a": 8.154, "b": 13.164, "c": 19.027}, "minus_measured": {"volume": 3.02, "a": 0.22, "b": 0.43, "c": 0.488}, "volume_above_measured_percent": 9.0}, {"method": "MS2", "program": "VASP 6.6.1", "values": {"volume": 35.49, "a": 8.06, "b": 13.171, "c": 18.722}, "minus_measured": {"volume": 2.04, "a": 0.126, "b": 0.437, "c": 0.183}, "volume_above_measured_percent": 6.1}, {"method": "r²SCAN", "program": "our DFT code", "values": {"volume": 35.48, "a": 8.061, "b": 13.146, "c": 18.751}, "minus_measured": {"volume": 2.03, "a": 0.127, "b": 0.412, "c": 0.212}, "volume_above_measured_percent": 6.1, "vCPU_hours": 3.4, "longest_run": "Our DFT code, r²SCAN single point with band energies (56 atoms, 6 k-points, bands at 28 k-points): 4.3 min on 16 vCPUs (Intel Xeon)"}, {"method": "r²SCAN", "program": "VASP 6.6.1", "values": {"volume": 35.44, "a": 8.052, "b": 13.149, "c": 18.746}, "minus_measured": {"volume": 1.99, "a": 0.118, "b": 0.415, "c": 0.207}, "volume_above_measured_percent": 6.0}, {"method": "r²SCAN", "program": "ABINIT 10.8.3", "values": {"volume": 35.43, "a": 8.051, "b": 13.147, "c": 18.746}, "minus_measured": {"volume": 1.98, "a": 0.117, "b": 0.413, "c": 0.207}, "volume_above_measured_percent": 5.9}, {"method": "r²SCAN+D3", "program": "our DFT code", "values": {"volume": 33.77, "a": 7.98, "b": 12.746, "c": 18.593}, "minus_measured": {"volume": 0.32, "a": 0.046, "b": 0.012, "c": 0.054}, "volume_above_measured_percent": 1.0, "vCPU_hours": 4.3, "longest_run": "Our DFT code, r²SCAN+D3 single point with band energies (56 atoms, 6 k-points, bands at 27 k-points): 5.2 min on 16 vCPUs (Intel Xeon)"}, {"method": "r²SCAN+D4", "program": "our DFT code", "values": {"volume": 34.25, "a": 8.005, "b": 12.856, "c": 18.638}, "minus_measured": {"volume": 0.8, "a": 0.071, "b": 0.122, "c": 0.099}, "volume_above_measured_percent": 2.4, "vCPU_hours": 3.5, "longest_run": "Our DFT code, r²SCAN+D4 single point (56 atoms, 24 k-points): 5.2 min on 16 vCPUs (Intel Xeon)"}, {"method": "r²SCAN+rVV10", "program": "our DFT code", "values": {"volume": 33.43, "a": 7.962, "b": 12.67, "c": 18.559}, "minus_measured": {"volume": -0.02, "a": 0.028, "b": -0.064, "c": 0.02}, "volume_above_measured_percent": -0.1, "vCPU_hours": 3.2, "longest_run": "Our DFT code, r²SCAN+rVV10 relaxation (56 atoms, 6 k-points, 6 steps): 2.8 min on 16 vCPUs (Intel Xeon)"}], "hybrid functionals": [{"method": "B3LYP", "program": "our DFT code", "caution": "Some of these results are doubtful; see the notes after them.", "values": {"volume": 41.77}, "minus_measured": {"volume": 8.32}, "volume_above_measured_percent": 24.9, "vCPU_hours": 9.0, "longest_run": "Our DFT code, r²SCAN single point with band energies (56 atoms, 4 k-points, bands at 68 k-points): 6.4 min on 16 vCPUs (AMD EPYC)"}, {"method": "HSE06", "program": "our DFT code", "values": {"volume": 37.18, "a": 8.103, "b": 13.693, "c": 18.767}, "minus_measured": {"volume": 3.73, "a": 0.169, "b": 0.959, "c": 0.228}, "volume_above_measured_percent": 11.2, "vCPU_hours": 13, "longest_run": "Our DFT code, r²SCAN single point with band energies (56 atoms, 6 k-points, bands at 69 k-points): 6.3 min on 16 vCPUs (AMD EPYC)"}, {"method": "HSE06+D3", "program": "our DFT code", "values": {"volume": 31.87, "a": 7.865, "b": 12.387, "c": 18.32}, "minus_measured": {"volume": -1.58, "a": -0.069, "b": -0.347, "c": -0.219}, "volume_above_measured_percent": -4.7, "vCPU_hours": 9.5, "longest_run": "Our DFT code, r²SCAN+rVV10 single point with band energies (56 atoms, 6 k-points, bands at 27 k-points): 3.6 min on 16 vCPUs (Intel Xeon)"}, {"method": "HSEsol", "program": "our DFT code", "values": {"volume": 33.81, "a": 7.962, "b": 12.874, "c": 18.471}, "minus_measured": {"volume": 0.36, "a": 0.028, "b": 0.14, "c": -0.068}, "volume_above_measured_percent": 1.1, "vCPU_hours": 372, "longest_run": "Our DFT code, HSEsol single point with band energies, unfinished (56 atoms, 4 k-points, bands at 3 k-points): 10 h on 32 vCPUs (Intel Xeon)"}, {"method": "PBE0", "program": "our DFT code", "values": {"volume": 37.02, "a": 8.095, "b": 13.652, "c": 18.76}, "minus_measured": {"volume": 3.57, "a": 0.161, "b": 0.918, "c": 0.221}, "volume_above_measured_percent": 10.7, "vCPU_hours": 13, "longest_run": "Our DFT code, r²SCAN single point with band energies (56 atoms, 6 k-points, bands at 69 k-points): 9.5 min on 16 vCPUs (Intel Xeon)"}, {"method": "r²SCAN0", "program": "our DFT code", "values": {"volume": 35.27, "a": 8.028, "b": 13.186, "c": 18.66}, "minus_measured": {"volume": 1.82, "a": 0.094, "b": 0.452, "c": 0.121}, "volume_above_measured_percent": 5.5, "vCPU_hours": 13, "longest_run": "Our DFT code, r²SCAN0 single point with band energies (56 atoms, 4 k-points, bands at 3 k-points): 7.6 min on 32 vCPUs (AMD EPYC)"}, {"method": "r²SCANh", "program": "our DFT code", "values": {"volume": 35.43, "a": 8.042, "b": 13.18, "c": 18.718}, "minus_measured": {"volume": 1.98, "a": 0.108, "b": 0.446, "c": 0.179}, "volume_above_measured_percent": 5.9, "vCPU_hours": 11, "longest_run": "Our DFT code, r²SCANh single point with band energies (56 atoms, 4 k-points, bands at 3 k-points): 5.7 min on 32 vCPUs (AMD EPYC)"}]}, "without_a_value": [{"methods": ["SCAN in VASP"], "why": "It gave no result. It was stopped before it finished."}, {"methods": ["HSE06 in VASP"], "why": "It gave no result. The cell is over our size limit for HSE06 in VASP, which counts its volume, electrons and k-points."}, {"methods": ["revTPSS in VASP"], "why": "Our set-up doesn't run it."}, {"methods": ["r²SCAN-L in VASP"], "why": "Our set-up doesn't run it."}, {"methods": ["OFR2 in VASP"], "why": "Our set-up doesn't run it."}], "notes_on_the_results": {"notes_on_several_methods": [{"methods": ["BLYP", "revPBE", "RPBE", "B3LYP"], "note": "Its relaxation moved far from the starting structure, so its bonding may differ from the real crystal's."}]}}